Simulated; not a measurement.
{"formula": "TaC", "space_group": "Fm-3m", "property": "sound and Debye temperature", "units": {"Debye temperature": "K"}, "notes": ["The starting structure is a measured one from the Crystallography Open Database, with 2 atoms in the primitive cell.", "A method without structure_from relaxed the crystal itself. Its time sums all of its runs on this crystal, with any search of magnetic orders. A method with structure_from starts from that ground state, whose runs its time leaves out, and so does one with relaxed_again_from, which then relaxes the crystal by its own method. Runs on elements and free atoms, which many crystals share, are mostly left out too. Machines differ, so like runs' times can differ severalfold. K-points are counted before symmetry."], "notes_on_several_methods": [{"methods": ["B3LYP, from the polycrystal's moduli", "PBE0, from the polycrystal's moduli", "r²SCAN0, from the polycrystal's moduli", "r²SCANh, from the polycrystal's moduli"], "note": "With unscreened exchange a metal's shear constants may be further off."}], "caution": "Some of these results are doubtful; see the notes after them.", "measured": [{"quantity": "Debye temperature", "value": 590, "conditions": "from the normal-state heat capacity, on a pressed powder", "source": "Shang et al., arXiv:2006.02321, 2020"}], "calculated": {"hybrid functionals": [{"method": "B3LYP, from the polycrystal's moduli", "program": "dft", "structure_from": "B3LYP", "calculation": "small strains in a hybrid", "notes": ["The DFT code strained the relaxed crystal in B3LYP. Its stresses are corrected for a coarse k-mesh by runs of r²SCAN."], "values": {"Debye temperature": 581}, "minus_measured": {"Debye temperature": -9}, "vCPU_hours": 0.95, "longest_run": "B3LYP single point for the elastic constants (2 atoms, 14×14×14 k-mesh): 84 s on 16 vCPUs (Intel Xeon)", "notes_on_the_results": {"notes": ["With 2,744 k-points on the coarse mesh in place of 1,728, the bulk and shear moduli are 328 and 218 GPa, and single strains' stiffnesses move by up to 4%."]}}, {"method": "HSE06+D3, from the polycrystal's moduli", "program": "dft", "structure_from": "HSE06+D3", "calculation": "small strains in HSE06", "notes": ["The DFT code strained the relaxed crystal in HSE06+D3. Its stresses are corrected for a coarse k-mesh by runs of r²SCAN+rVV10."], "values": {"Debye temperature": 630}, "minus_measured": {"Debye temperature": 40}, "vCPU_hours": 1.3, "longest_run": "HSE06+D3 single point for the elastic constants (2 atoms, 14×14×14 k-mesh): 73 s on 16 vCPUs (AMD EPYC)", "notes_on_the_results": {"notes": ["With 2,744 k-points on the coarse mesh in place of 2,000, the bulk and shear moduli are 375 and 262 GPa, and single strains' stiffnesses move by up to 4%."]}}, {"method": "HSE06, from the polycrystal's moduli", "program": "dft", "structure_from": "HSE06", "calculation": "small strains in HSE06", "notes": ["The DFT code strained the relaxed crystal in HSE06. Its stresses are corrected for a coarse k-mesh by runs of r²SCAN."], "values": {"Debye temperature": 610}, "minus_measured": {"Debye temperature": 20}, "vCPU_hours": 1.0, "longest_run": "HSE06 single point for the elastic constants (2 atoms, 14×14×14 k-mesh): 74 s on 16 vCPUs (AMD EPYC)", "notes_on_the_results": {"notes": ["With 2,744 k-points on the coarse mesh in place of 2,000, the bulk and shear moduli are 353 and 243 GPa, and single strains' stiffnesses move by up to 4%."]}}, {"method": "HSEsol, from the polycrystal's moduli", "program": "dft", "structure_from": "HSEsol", "calculation": "small strains in a hybrid", "notes": ["The DFT code strained the relaxed crystal in HSEsol. Its stresses are corrected for a coarse k-mesh by runs of r²SCAN."], "values": {"Debye temperature": 619}, "minus_measured": {"Debye temperature": 29}, "vCPU_hours": 1.0, "longest_run": "HSEsol single point for the elastic constants (2 atoms, 14×14×14 k-mesh): 89 s on 16 vCPUs (AMD EPYC)", "notes_on_the_results": {"notes": ["With 2,744 k-points on the coarse mesh in place of 2,000, the bulk and shear moduli are 367 and 252 GPa, and single strains' stiffnesses move by up to 4%."]}}, {"method": "PBE0, from the polycrystal's moduli", "program": "dft", "structure_from": "PBE0", "calculation": "small strains in a hybrid", "notes": ["The DFT code strained the relaxed crystal in PBE0. Its stresses are corrected for a coarse k-mesh by runs of r²SCAN."], "values": {"Debye temperature": 611}, "minus_measured": {"Debye temperature": 21}, "vCPU_hours": 1.3, "longest_run": "PBE0 relaxation in a fixed cell for the elastic constants (2 atoms, 2,000 k-points, 1 step): 84 s on 16 vCPUs (AMD EPYC)", "notes_on_the_results": {"notes": ["With 2,744 k-points on the coarse mesh in place of 2,000, the bulk and shear moduli are 355 and 237 GPa, and single strains' stiffnesses move by up to 11%."]}}, {"method": "r²SCAN0, from the polycrystal's moduli", "program": "dft", "structure_from": "r²SCAN0", "calculation": "small strains in a hybrid", "notes": ["The DFT code strained the relaxed crystal in r²SCAN0. Its stresses are corrected for a coarse k-mesh by runs of r²SCAN."], "values": {"Debye temperature": 617}, "minus_measured": {"Debye temperature": 27}, "vCPU_hours": 1.9, "longest_run": "r²SCAN0 relaxation in a fixed cell for the elastic constants (2 atoms, 2,000 k-points, 1 step): 2.0 min on 16 vCPUs (Intel Xeon)", "notes_on_the_results": {"notes": ["With 2,744 k-points on the coarse mesh in place of 2,000, the bulk and shear moduli are 362 and 241 GPa, and single strains' stiffnesses move by up to 12%."]}}, {"method": "r²SCANh, from the polycrystal's moduli", "program": "dft", "structure_from": "r²SCANh", "calculation": "small strains in a hybrid", "notes": ["The DFT code strained the relaxed crystal in r²SCANh. Its stresses are corrected for a coarse k-mesh by runs of r²SCAN."], "values": {"Debye temperature": 604}, "minus_measured": {"Debye temperature": 14}, "vCPU_hours": 1.8, "longest_run": "r²SCANh single point for the elastic constants (2 atoms, 14×14×14 k-mesh): 2.4 min on 16 vCPUs (AMD EPYC)", "notes_on_the_results": {"notes": ["With 2,744 k-points on the coarse mesh in place of 2,000, the bulk and shear moduli are 350 and 236 GPa, and single strains' stiffnesses move by up to 5%."]}}]}, "notes_on_the_results": {"notes_on_several_methods": [{"methods": "all", "note": "r²SCAN has next to no gap there, so that correction is rough."}]}}